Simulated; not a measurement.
{"formula": "MoBr3", "space_group": "Pmmn", "property": "magnetic order and moments", "units": {}, "notes": ["The measured volume is a single paper's, mostly at room temperature, and other papers' can differ from it by 1 or 2%.", "The starting structure is a measured one from the Crystallography Open Database, with 16 atoms in the primitive cell.", "The ground states with a U are in r²SCAN+U+rVV10 (U = 2.7 eV on Mo) and PBE+U (U = 4.38 eV on Mo).", "Each ground state has the lowest of a few collinear magnetic orders, which needn't be the real crystal's.", "A method without structure_from relaxed the crystal itself. Its time sums all of its runs on this crystal, with any search of magnetic orders. A method with structure_from starts from that ground state, whose runs its time leaves out, and so does one with relaxed_again_from, which then relaxes the crystal by its own method. Runs on elements and free atoms, which many crystals share, are mostly left out too. Machines differ, so like runs' times can differ severalfold. K-points are counted before symmetry."], "caution": "Some of these results are doubtful; see the notes after them.", "measured": [{"quantity": "magnetic order", "value": "none", "conditions": "with a spin-singlet ground state, at 5 K, by inelastic neutron scattering, on a powder", "source": "Teeter et al., arXiv:2510.12613, 2025"}], "calculated": {"the local density approximation": [{"method": "LDA, among collinear orders", "program": "our DFT code", "values": {"magnetic order": "none"}, "volume_above_measured_percent": -10.5, "vCPU_hours": 1.5, "longest_run": "Our DFT code, LDA relaxation (16 atoms, 48 k-points, spin-polarised, 12 steps): 40 s on 16 vCPUs (AMD EPYC)"}], "GGAs": [{"method": "BLYP, among collinear orders", "program": "our DFT code", "caution": "Some of these results are doubtful; see the notes after them.", "values": {"magnetic order": "antiferromagnetic"}, "volume_above_measured_percent": 273.8, "vCPU_hours": 9.3, "longest_run": "Our DFT code, BLYP single point with band energies (16 atoms, 30 k-points, bands at 45 k-points, spin-polarised): 4.8 min on 16 vCPUs (AMD EPYC)"}, {"method": "PBE, among collinear orders", "program": "VASP 6.6.1", "caution": "Some of these results are doubtful; see the notes after them.", "values": {"magnetic order": "antiferromagnetic"}, "volume_above_measured_percent": 30.0}, {"method": "PBE, among collinear orders", "program": "our DFT code", "caution": "Some of these results are doubtful; see the notes after them.", "values": {"magnetic order": "antiferromagnetic"}, "volume_above_measured_percent": 30.5, "vCPU_hours": 5.9, "longest_run": "Our DFT code, PBE relaxation (32 atoms, 24 k-points, spin-polarised, 13 steps): 93 s on 16 vCPUs (Intel Xeon)"}, {"method": "PBEsol, among collinear orders", "program": "our DFT code", "values": {"magnetic order": "antiferromagnetic"}, "volume_above_measured_percent": 3.8, "vCPU_hours": 3.4, "longest_run": "Our DFT code, PBEsol relaxation (16 atoms, 90 k-points, spin-polarised, 2 steps): 60 s on 16 vCPUs (Intel Xeon)"}, {"method": "PBEsol, among collinear orders", "program": "VASP 6.6.1", "values": {"magnetic order": "antiferromagnetic"}, "volume_above_measured_percent": 3.9}, {"method": "revPBE, among collinear orders", "program": "our DFT code", "caution": "Some of these results are doubtful; see the notes after them.", "values": {"magnetic order": "antiferromagnetic"}, "volume_above_measured_percent": 84.4, "vCPU_hours": 4.7, "longest_run": "Our DFT code, revPBE relaxation (16 atoms, 48 k-points, 14 steps): 71 s on 4 vCPUs (AMD EPYC)"}, {"method": "RPBE, among collinear orders", "program": "our DFT code", "caution": "Some of these results are doubtful; see the notes after them.", "values": {"magnetic order": "antiferromagnetic"}, "volume_above_measured_percent": 56.5, "vCPU_hours": 5.1, "longest_run": "Our DFT code, RPBE single point with band energies (16 atoms, 60 k-points, bands at 81 k-points, spin-polarised): 2.5 min on 16 vCPUs (AMD EPYC)"}], "GGAs with dispersion forces": [{"method": "BEEF-vdW, among collinear orders", "program": "VASP 6.6.1", "values": {"magnetic order": "antiferromagnetic"}, "volume_above_measured_percent": 15.0}, {"method": "optB86b-vdW, among collinear orders", "program": "VASP 6.6.1", "values": {"magnetic order": "antiferromagnetic"}, "volume_above_measured_percent": -1.6}, {"method": "optB88-vdW, among collinear orders", "program": "VASP 6.6.1", "values": {"magnetic order": "antiferromagnetic"}, "volume_above_measured_percent": 0.0}, {"method": "PBE+D3, among collinear orders", "program": "our DFT code", "values": {"magnetic order": "antiferromagnetic"}, "volume_above_measured_percent": -1.5, "vCPU_hours": 3.8, "longest_run": "Our DFT code, PBE+D3 single point (16 atoms, 36 k-points, spin-polarised, light settings): 66 s on 4 vCPUs (AMD EPYC)"}, {"method": "rev-vdW-DF2, among collinear orders", "program": "VASP 6.6.1", "values": {"magnetic order": "antiferromagnetic"}, "volume_above_measured_percent": -1.3}, {"method": "revPBE+D3, among collinear orders", "program": "our DFT code", "values": {"magnetic order": "antiferromagnetic"}, "volume_above_measured_percent": -4.9, "vCPU_hours": 4.9, "longest_run": "Our DFT code, revPBE+D3 single point (16 atoms, 36 k-points, spin-polarised, light settings): 57 s on 16 vCPUs (Intel Xeon)"}, {"method": "rVV10, among collinear orders", "program": "VASP 6.6.1", "values": {"magnetic order": "antiferromagnetic"}, "volume_above_measured_percent": 0.3}, {"method": "vdW-DF-cx, among collinear orders", "program": "VASP 6.6.1", "values": {"magnetic order": "antiferromagnetic"}, "volume_above_measured_percent": -1.7}, {"method": "vdW-DF2, among collinear orders", "program": "VASP 6.6.1", "values": {"magnetic order": "antiferromagnetic"}, "volume_above_measured_percent": 10.7}, {"method": "vdW-DF3-opt2, among collinear orders", "program": "VASP 6.6.1", "values": {"magnetic order": "antiferromagnetic"}, "volume_above_measured_percent": -3.1}], "meta-GGAs": [{"method": "LAK, among collinear orders", "program": "VASP 6.6.1", "values": {"magnetic order": "antiferromagnetic"}, "volume_above_measured_percent": 7.5}, {"method": "MS2, among collinear orders", "program": "VASP 6.6.1", "caution": "Some of these results are doubtful; see the notes after them.", "values": {"magnetic order": "antiferromagnetic"}, "volume_above_measured_percent": 12.9}, {"method": "revTPSS, among collinear orders", "program": "VASP 6.6.1", "caution": "Some of these results are doubtful; see the notes after them.", "values": {"magnetic order": "antiferromagnetic"}, "volume_above_measured_percent": 57.9}, {"method": "r²SCAN+D3, among collinear orders", "program": "our DFT code", "values": {"magnetic order": "antiferromagnetic"}, "volume_above_measured_percent": 1.1, "vCPU_hours": 5.6, "longest_run": "Our DFT code, r²SCAN+D3 relaxation (32 atoms, 12 k-points, spin-polarised, 12 steps): 62 s on 16 vCPUs (Intel Xeon)"}, {"method": "r²SCAN+D4, among collinear orders", "program": "our DFT code", "values": {"magnetic order": "antiferromagnetic"}, "volume_above_measured_percent": 2.8, "vCPU_hours": 5.2, "longest_run": "Our DFT code, r²SCAN+D4 single point with band energies (16 atoms, 96 k-points, bands at 58 k-points, spin-polarised): 55 s on 16 vCPUs (Intel Xeon)"}, {"method": "r²SCAN+rVV10, among collinear orders", "program": "our DFT code", "values": {"magnetic order": "antiferromagnetic"}, "volume_above_measured_percent": -0.1, "vCPU_hours": 5.8, "longest_run": "Our DFT code, r²SCAN+rVV10 relaxation (32 atoms, 12 k-points, spin-polarised, 12 steps): 71 s on 16 vCPUs (AMD EPYC)"}, {"method": "r²SCAN, among collinear orders", "program": "our DFT code", "values": {"magnetic order": "antiferromagnetic"}, "volume_above_measured_percent": 9.2, "vCPU_hours": 7.3, "longest_run": "Our DFT code, r²SCAN relaxation (32 atoms, 40 k-points, spin-polarised, 2 steps): 3.1 min on 16 vCPUs (Intel Xeon)"}, {"method": "r²SCAN, among collinear orders", "program": "VASP 6.6.1", "values": {"magnetic order": "antiferromagnetic"}, "volume_above_measured_percent": 9.2}, {"method": "r²SCAN, among collinear orders", "program": "ABINIT 10.8.3", "values": {"magnetic order": "antiferromagnetic"}, "volume_above_measured_percent": 9.3}, {"method": "SCAN, among collinear orders", "program": "VASP 6.6.1", "caution": "Some of these results are doubtful; see the notes after them.", "values": {"magnetic order": "antiferromagnetic"}, "volume_above_measured_percent": 6.6}], "functionals with a Hubbard U": [{"method": "PBE+U, among collinear orders", "program": "our DFT code", "caution": "Some of these results are doubtful; see the notes after them.", "values": {"magnetic order": "antiferromagnetic"}, "volume_above_measured_percent": 38.1, "vCPU_hours": 1.9, "longest_run": "Our DFT code, PBE+U search for the lowest filling of the orbitals (16 atoms, 8 k-points, spin-polarised, light settings): 80 s on 4 vCPUs (AMD EPYC)"}, {"method": "r²SCAN+U+rVV10, among collinear orders", "program": "our DFT code", "values": {"magnetic order": "antiferromagnetic"}, "volume_above_measured_percent": 4.2, "vCPU_hours": 2.4, "longest_run": "Our DFT code, r²SCAN+U+rVV10 search for the lowest filling of the orbitals (16 atoms, 8 k-points, spin-polarised, light settings): 4.7 min on 4 vCPUs (AMD EPYC)"}], "hybrid functionals": [{"method": "B3LYP, among a few collinear orders from r²SCAN's search", "program": "our DFT code", "qualified_as": {"magnetic order": "its energy against the other sort of order wasn't established"}, "caution": "Some of these results are doubtful; see the notes after them.", "values": {"magnetic order": "antiferromagnetic"}, "volume_above_measured_percent": 209.2, "vCPU_hours": 22, "longest_run": "Our DFT code, B3LYP relaxation (16 atoms, 18 k-points, spin-polarised, 21 steps): 18 min on 16 vCPUs (AMD EPYC)"}, {"method": "HSE06+D3, among a few collinear orders from r²SCAN's search", "program": "our DFT code", "qualified_as": {"magnetic order": "its energy against the other sort of order wasn't established"}, "values": {"magnetic order": "antiferromagnetic"}, "volume_above_measured_percent": -3.3, "vCPU_hours": 9.4, "longest_run": "Our DFT code, HSE06+D3 single point (16 atoms, 18 k-points, spin-polarised): 3.7 min on 16 vCPUs (Intel Xeon)"}, {"method": "HSE06, among a few collinear orders from r²SCAN's search", "program": "our DFT code", "qualified_as": {"magnetic order": "its energy against the other sort of order wasn't established"}, "caution": "Some of these results are doubtful; see the notes after them.", "values": {"magnetic order": "antiferromagnetic"}, "volume_above_measured_percent": 30.3, "vCPU_hours": 12, "longest_run": "Our DFT code, HSE06 single point (16 atoms, 18 k-points, spin-polarised): 4.3 min on 16 vCPUs (Intel Xeon)"}, {"method": "HSEsol, among a few collinear orders from r²SCAN's search", "program": "our DFT code", "qualified_as": {"magnetic order": "its energy against the other sort of order wasn't established"}, "values": {"magnetic order": "antiferromagnetic"}, "volume_above_measured_percent": 8.4, "vCPU_hours": 21, "longest_run": "Our DFT code, HSEsol relaxation (16 atoms, 18 k-points, spin-polarised, 7 steps): 16 min on 16 vCPUs (AMD EPYC)"}, {"method": "PBE0, among a few collinear orders from r²SCAN's search", "program": "our DFT code", "qualified_as": {"magnetic order": "its energy against the other sort of order wasn't established"}, "caution": "Some of these results are doubtful; see the notes after them.", "values": {"magnetic order": "antiferromagnetic"}, "volume_above_measured_percent": 30.5, "vCPU_hours": 14, "longest_run": "Our DFT code, PBE0 relaxation (16 atoms, 18 k-points, spin-polarised, 11 steps): 6.3 min on 16 vCPUs (Intel Xeon)"}, {"method": "r²SCAN0, among a few collinear orders from r²SCAN's search", "program": "our DFT code", "qualified_as": {"magnetic order": "its energy against the other sort of order wasn't established"}, "values": {"magnetic order": "antiferromagnetic"}, "volume_above_measured_percent": 11.3, "vCPU_hours": 12, "longest_run": "Our DFT code, r²SCAN0 relaxation (16 atoms, 18 k-points, spin-polarised, 7 steps): 4.2 min on 16 vCPUs (AMD EPYC)"}, {"method": "r²SCANh, among a few collinear orders from r²SCAN's search", "program": "our DFT code", "qualified_as": {"magnetic order": "its energy against the other sort of order wasn't established"}, "values": {"magnetic order": "antiferromagnetic"}, "volume_above_measured_percent": 10.4, "vCPU_hours": 11, "longest_run": "Our DFT code, r²SCANh single point (16 atoms, 18 k-points, spin-polarised): 5.1 min on 16 vCPUs (AMD EPYC)"}]}, "without_a_value": [{"methods": ["AM05 in VASP"], "why": "It gave no result. The electrons did not reach self-consistency."}, {"methods": ["r²SCAN-L in VASP", "OFR2 in VASP"], "why": "It gave no result. The electrons settled in another state when the bands were calculated."}], "notes_on_the_results": {"notes_on_several_methods": [{"methods": ["BLYP, among collinear orders", "revPBE, among collinear orders", "RPBE, among collinear orders", "revTPSS, among collinear orders", "B3LYP, among a few collinear orders from r²SCAN's search"], "note": "Its relaxation moved far from the starting structure, so its bonding may differ from the real crystal's."}, {"methods": ["BLYP, among collinear orders", "PBE, among collinear orders", "revPBE, among collinear orders", "RPBE, among collinear orders", "revTPSS, among collinear orders", "PBE+U, among collinear orders", "B3LYP, among a few collinear orders from r²SCAN's search", "HSE06, among a few collinear orders from r²SCAN's search", "PBE0, among a few collinear orders from r²SCAN's search"], "note": "Its layers, chains or molecules are all but unbound in this functional, so its volume probably depends on where the relaxation stopped."}, {"methods": ["PBE, among collinear orders in VASP 6.6.1", "MS2, among collinear orders", "revTPSS, among collinear orders", "r²SCAN, among collinear orders in VASP 6.6.1", "r²SCAN, among collinear orders in ABINIT 10.8.3", "SCAN, among collinear orders"], "note": "The order that is lowest in the list has no final run to set against this one, so the pattern of the opposed spins is in doubt."}, {"methods": ["LAK, among collinear orders", "PBE+U, among collinear orders", "r²SCAN+U+rVV10, among collinear orders", "HSE06+D3, among a few collinear orders from r²SCAN's search", "r²SCAN0, among a few collinear orders from r²SCAN's search", "r²SCANh, among a few collinear orders from r²SCAN's search"], "note": "Its relaxed structure has space group P6_3/mcm."}]}}